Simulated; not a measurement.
{"formula": "Na2MnGe2Se6", "space_group": "I4/mcm", "property": "magnetic order and moments", "units": {}, "notes": ["A real order can be non-collinear, or repeat over a longer distance than any of the few arrangements that are calculated.", "A calculated order is given here only by its sort, so an antiferromagnetic one may have another pattern than the measured one.", "The measured volume is a single paper's, mostly at room temperature, and other papers' can differ from it by 1 or 2%.", "The starting structure is a measured one from the Crystallography Open Database, with 22 atoms in the primitive cell.", "The ground states with a U are in PBE+U (U = 3.9 eV on Mn).", "Each ground state has the lowest of a few collinear magnetic orders, which needn't be the real crystal's.", "A method without structure_from relaxed the crystal itself. Its time sums all of its runs on this crystal, with any search of magnetic orders. A method with structure_from starts from that ground state, whose runs its time leaves out, and so does one with relaxed_again_from, which then relaxes the crystal by its own method. Runs on elements and free atoms, which many crystals share, are mostly left out too. Machines differ, so like runs' times can differ severalfold. K-points are counted before symmetry."], "caution": "Some of these results are doubtful; see the notes after them.", "measured": [{"quantity": "magnetic order", "value": "antiferromagnetic", "conditions": "at low temperature", "source": "Zhou et al., Journal of Materials Chemistry C, 2016"}], "calculated": {"the local density approximation": [{"method": "LDA, among collinear orders", "program": "our DFT code", "values": {"magnetic order": "antiferromagnetic"}, "volume_above_measured_percent": -9.3, "vCPU_hours": 2.5, "longest_run": "Our DFT code, LDA relaxation (44 atoms, 16 k-points, spin-polarised, 5 steps): 2.2 min on 16 vCPUs (Intel Xeon)"}], "GGAs": [{"method": "AM05, among collinear orders", "program": "VASP 6.6.1", "values": {"magnetic order": "antiferromagnetic"}, "volume_above_measured_percent": 1.5}, {"method": "BLYP, among collinear orders", "program": "our DFT code", "values": {"magnetic order": "antiferromagnetic"}, "volume_above_measured_percent": 15.9, "vCPU_hours": 2.5, "longest_run": "Our DFT code, BLYP single point with band energies (44 atoms, 32 k-points, bands at 31 k-points, spin-polarised): 2.0 min on 16 vCPUs (AMD EPYC)"}, {"method": "PBE, among collinear orders", "program": "VASP 6.6.1", "values": {"magnetic order": "antiferromagnetic"}, "volume_above_measured_percent": 5.6}, {"method": "PBE, among collinear orders", "program": "our DFT code", "values": {"magnetic order": "antiferromagnetic"}, "volume_above_measured_percent": 5.5, "vCPU_hours": 2.1, "longest_run": "Our DFT code, PBE single point (22 atoms, 72 k-points, spin-polarised): 85 s on 4 vCPUs (Intel Xeon)"}, {"method": "PBEsol, among collinear orders", "program": "our DFT code", "values": {"magnetic order": "antiferromagnetic"}, "volume_above_measured_percent": -3.3, "vCPU_hours": 2.0, "longest_run": "Our DFT code, PBEsol single point with band energies (44 atoms, 32 k-points, bands at 31 k-points, spin-polarised): 1.9 min on 16 vCPUs (AMD EPYC)"}, {"method": "PBEsol, among collinear orders", "program": "VASP 6.6.1", "values": {"magnetic order": "antiferromagnetic"}, "volume_above_measured_percent": -3.2}, {"method": "revPBE, among collinear orders", "program": "our DFT code", "values": {"magnetic order": "antiferromagnetic"}, "volume_above_measured_percent": 13.0, "vCPU_hours": 2.7, "longest_run": "Our DFT code, revPBE single point with band energies (44 atoms, 32 k-points, bands at 47 k-points, spin-polarised): 2.9 min on 16 vCPUs (Intel Xeon)"}, {"method": "RPBE, among collinear orders", "program": "our DFT code", "values": {"magnetic order": "antiferromagnetic"}, "volume_above_measured_percent": 14.9, "vCPU_hours": 2.2, "longest_run": "Our DFT code, RPBE single point with band energies (44 atoms, 32 k-points, bands at 47 k-points, spin-polarised): 1.8 min on 16 vCPUs (Intel Xeon)"}], "GGAs with dispersion forces": [{"method": "BEEF-vdW, among collinear orders", "program": "VASP 6.6.1", "values": {"magnetic order": "antiferromagnetic"}, "volume_above_measured_percent": 7.3}, {"method": "optB86b-vdW, among collinear orders", "program": "VASP 6.6.1", "values": {"magnetic order": "antiferromagnetic"}, "volume_above_measured_percent": -1.6}, {"method": "optB88-vdW, among collinear orders", "program": "VASP 6.6.1", "values": {"magnetic order": "antiferromagnetic"}, "volume_above_measured_percent": 0.6}, {"method": "PBE+D3, among collinear orders", "program": "our DFT code", "caution": "Some of these results are doubtful; see the notes after them.", "values": {"magnetic order": "antiferromagnetic"}, "volume_above_measured_percent": -5.0, "vCPU_hours": 2.0, "longest_run": "Our DFT code, PBE+D3 single point with band energies (44 atoms, 36 k-points, bands at 22 k-points, spin-polarised): 81 s on 16 vCPUs (AMD EPYC)"}, {"method": "rev-vdW-DF2, among collinear orders", "program": "VASP 6.6.1", "values": {"magnetic order": "antiferromagnetic"}, "volume_above_measured_percent": -0.8}, {"method": "revPBE+D3, among collinear orders", "program": "our DFT code", "caution": "Some of these results are doubtful; see the notes after them.", "values": {"magnetic order": "antiferromagnetic"}, "volume_above_measured_percent": -7.9, "vCPU_hours": 2.0, "longest_run": "Our DFT code, revPBE+D3 single point with band energies (44 atoms, 36 k-points, bands at 31 k-points, spin-polarised): 98 s on 16 vCPUs (Intel Xeon)"}, {"method": "rVV10, among collinear orders", "program": "VASP 6.6.1", "values": {"magnetic order": "antiferromagnetic"}, "volume_above_measured_percent": 1.9}, {"method": "vdW-DF-cx, among collinear orders", "program": "VASP 6.6.1", "values": {"magnetic order": "antiferromagnetic"}, "volume_above_measured_percent": -2.8}, {"method": "vdW-DF2, among collinear orders", "program": "VASP 6.6.1", "values": {"magnetic order": "antiferromagnetic"}, "volume_above_measured_percent": 12.0}, {"method": "vdW-DF3-opt2, among collinear orders", "program": "VASP 6.6.1", "values": {"magnetic order": "antiferromagnetic"}, "volume_above_measured_percent": -2.2}], "meta-GGAs": [{"method": "LAK, among collinear orders", "program": "VASP 6.6.1", "values": {"magnetic order": "antiferromagnetic"}, "volume_above_measured_percent": 7.3}, {"method": "MS2, among collinear orders", "program": "VASP 6.6.1", "values": {"magnetic order": "antiferromagnetic"}, "volume_above_measured_percent": 0.5}, {"method": "revTPSS, among collinear orders", "program": "VASP 6.6.1", "values": {"magnetic order": "antiferromagnetic"}, "volume_above_measured_percent": 0.1}, {"method": "r²SCAN+D3, among collinear orders", "program": "our DFT code", "caution": "Some of these results are doubtful; see the notes after them.", "values": {"magnetic order": "antiferromagnetic"}, "volume_above_measured_percent": -1.7, "vCPU_hours": 2.0, "longest_run": "Our DFT code, r²SCAN+D3 single point (44 atoms, 32 k-points, spin-polarised): 82 s on 16 vCPUs (Intel Xeon)"}, {"method": "r²SCAN+D4, among collinear orders", "program": "our DFT code", "values": {"magnetic order": "antiferromagnetic"}, "volume_above_measured_percent": -0.2, "vCPU_hours": 2.9, "longest_run": "Our DFT code, r²SCAN+D4 single point with band energies (44 atoms, 32 k-points, bands at 16 k-points, spin-polarised): 3.7 min on 16 vCPUs (AMD EPYC)"}, {"method": "r²SCAN+rVV10, among collinear orders", "program": "our DFT code", "values": {"magnetic order": "antiferromagnetic"}, "volume_above_measured_percent": -1.2, "vCPU_hours": 1.8, "longest_run": "Our DFT code, r²SCAN+rVV10 single point with band energies (44 atoms, 32 k-points, bands at 16 k-points, spin-polarised): 98 s on 16 vCPUs (Intel Xeon)"}, {"method": "r²SCAN, among collinear orders", "program": "our DFT code", "values": {"magnetic order": "antiferromagnetic"}, "volume_above_measured_percent": 2.8, "vCPU_hours": 2.6, "longest_run": "Our DFT code, r²SCAN single point with band energies (44 atoms, 32 k-points, bands at 7 k-points, spin-polarised): 2.8 min on 16 vCPUs (Intel Xeon)"}, {"method": "r²SCAN, among collinear orders", "program": "VASP 6.6.1", "values": {"magnetic order": "antiferromagnetic"}, "volume_above_measured_percent": 2.4}, {"method": "r²SCAN, among collinear orders", "program": "ABINIT 10.8.3", "values": {"magnetic order": "antiferromagnetic"}, "volume_above_measured_percent": 2.7}, {"method": "SCAN, among collinear orders", "program": "VASP 6.6.1", "values": {"magnetic order": "antiferromagnetic"}, "volume_above_measured_percent": 1.1}], "functionals with a Hubbard U": [{"method": "PBE+U, among collinear orders", "program": "our DFT code", "values": {"magnetic order": "antiferromagnetic"}, "volume_above_measured_percent": 7.4, "vCPU_hours": 1.8, "longest_run": "Our DFT code, PBE+U single point with band energies (44 atoms, 32 k-points, bands at 13 k-points, spin-polarised): 84 s on 16 vCPUs (Intel Xeon)"}], "hybrid functionals": [{"method": "B3LYP, among a few collinear orders from r²SCAN's search", "program": "our DFT code", "values": {"magnetic order": "antiferromagnetic"}, "volume_above_measured_percent": 15.3, "vCPU_hours": 10, "longest_run": "Our DFT code, B3LYP single point (44 atoms, 2 k-points, spin-polarised): 5.5 min on 32 vCPUs (AMD EPYC)"}, {"method": "HSE06+D3, among a few collinear orders from r²SCAN's search", "program": "our DFT code", "caution": "Some of these results are doubtful; see the notes after them.", "values": {"magnetic order": "antiferromagnetic"}, "volume_above_measured_percent": -6.7, "vCPU_hours": 12, "longest_run": "Our DFT code, HSE06+D3 single point (44 atoms, 4 k-points, spin-polarised): 7.0 min on 32 vCPUs (AMD EPYC)"}, {"method": "HSE06, among a few collinear orders from r²SCAN's search", "program": "our DFT code", "qualified_as": {"magnetic order": "its energy against the other sort of order wasn't established"}, "values": {"magnetic order": "antiferromagnetic"}, "volume_above_measured_percent": 8.1, "vCPU_hours": 9.3, "longest_run": "Our DFT code, HSE06 single point (22 atoms, 4 k-points, spin-polarised): 5.7 min on 16 vCPUs (Intel Xeon)"}, {"method": "HSEsol, among a few collinear orders from r²SCAN's search", "program": "our DFT code", "qualified_as": {"magnetic order": "its energy against the other sort of order wasn't established"}, "values": {"magnetic order": "antiferromagnetic"}, "volume_above_measured_percent": 2.2, "vCPU_hours": 36, "longest_run": "Our DFT code, HSEsol relaxation (44 atoms, 2 k-points, spin-polarised, 6 steps): 25 min on 32 vCPUs (AMD EPYC)"}, {"method": "PBE0, among a few collinear orders from r²SCAN's search", "program": "our DFT code", "qualified_as": {"magnetic order": "its energy against the other sort of order wasn't established"}, "values": {"magnetic order": "antiferromagnetic"}, "volume_above_measured_percent": 7.6, "vCPU_hours": 9.8, "longest_run": "Our DFT code, PBE0 single point (44 atoms, 2 k-points, spin-polarised): 6.8 min on 32 vCPUs (Intel Xeon)"}, {"method": "r²SCAN0, among a few collinear orders from r²SCAN's search", "program": "our DFT code", "qualified_as": {"magnetic order": "undecided"}, "values": {"magnetic order": "antiferromagnetic"}, "volume_above_measured_percent": 5.4, "vCPU_hours": 9.5, "longest_run": "Our DFT code, r²SCAN0 single point (44 atoms, 2 k-points, spin-polarised): 6.5 min on 32 vCPUs (AMD EPYC)"}, {"method": "r²SCANh, among a few collinear orders from r²SCAN's search", "program": "our DFT code", "qualified_as": {"magnetic order": "its energy against the other sort of order wasn't established"}, "values": {"magnetic order": "antiferromagnetic"}, "volume_above_measured_percent": 5.4, "vCPU_hours": 8.4, "longest_run": "Our DFT code, r²SCANh single point (44 atoms, 2 k-points, spin-polarised): 4.0 min on 32 vCPUs (AMD EPYC)"}]}, "without_a_value": [{"methods": ["r²SCAN-L in VASP"], "why": "Our set-up doesn't run it."}, {"methods": ["OFR2 in VASP"], "why": "It gave no result. The electrons did not reach self-consistency."}], "notes_on_the_results": {"notes_on_several_methods": [{"methods": ["PBE+D3, among collinear orders", "revPBE+D3, among collinear orders", "r²SCAN+D3, among collinear orders", "HSE06+D3, among a few collinear orders from r²SCAN's search"], "note": "D3's coefficients change steeply with this crystal's size, which may have given it a false cell, energy, modulus or magnetic order."}]}}